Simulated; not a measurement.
{"formula": "GdPdBi", "space_group": "F-43m", "property": "magnetic order and moments", "units": {}, "notes": ["A real order can be non-collinear, or repeat over a longer distance than any of the few arrangements that are calculated.", "A calculated order is given here only by its sort, so an antiferromagnetic one may have another pattern than the measured one.", "The starting structure is a calculated one from the Materials Project, with 3 atoms in the primitive cell.", "Each ground state has the lowest of a few collinear magnetic orders, which needn't be the real crystal's.", "A method without structure_from relaxed the crystal itself. Its time sums all of its runs on this crystal, with any search of magnetic orders. A method with structure_from starts from that ground state, whose runs its time leaves out, and so does one with relaxed_again_from, which then relaxes the crystal by its own method. Runs on elements and free atoms, which many crystals share, are mostly left out too. Machines differ, so like runs' times can differ severalfold. K-points are counted before symmetry."], "measured": [{"quantity": "magnetic order", "value": "antiferromagnetic", "conditions": "down to 1.7 K, by magnetic susceptibility, on a polycrystal", "source": "Gofryk et al., arXiv:1106.3763, 2011"}], "calculated": {"the local density approximation": [{"method": "LDA, among collinear orders", "program": "our DFT code", "values": {"magnetic order": "antiferromagnetic"}, "vCPU_hours": 0.18, "longest_run": "Our DFT code, LDA single point (6 atoms, 1,372 k-points, spin-polarised): 19 s on 4 vCPUs (AMD EPYC)"}], "GGAs": [{"method": "AM05, among collinear orders", "program": "VASP 6.6.1", "qualified_as": {"magnetic order": "undecided"}, "values": {"magnetic order": "antiferromagnetic"}}, {"method": "BLYP, among collinear orders", "program": "our DFT code", "qualified_as": {"magnetic order": "undecided"}, "values": {"magnetic order": "antiferromagnetic"}, "vCPU_hours": 0.61, "longest_run": "Our DFT code, BLYP single point with band energies (6 atoms, 1,372 k-points, bands at 522 k-points, spin-polarised): 42 s on 16 vCPUs (Intel Xeon)"}, {"method": "PBE, among collinear orders", "program": "our DFT code", "qualified_as": {"magnetic order": "undecided"}, "values": {"magnetic order": "antiferromagnetic"}, "vCPU_hours": 0.35, "longest_run": "Our DFT code, PBE single point with band energies (6 atoms, 1,372 k-points, bands at 522 k-points, spin-polarised): 31 s on 16 vCPUs (AMD EPYC)"}, {"method": "PBEsol, among collinear orders", "program": "our DFT code", "qualified_as": {"magnetic order": "undecided"}, "values": {"magnetic order": "antiferromagnetic"}, "vCPU_hours": 0.23, "longest_run": "Our DFT code, PBEsol single point with band energies (6 atoms, 1,372 k-points, bands at 154 k-points, spin-polarised): 23 s on 16 vCPUs (AMD EPYC)"}, {"method": "revPBE, among collinear orders", "program": "our DFT code", "qualified_as": {"magnetic order": "undecided"}, "values": {"magnetic order": "antiferromagnetic"}, "vCPU_hours": 0.42, "longest_run": "Our DFT code, revPBE single point with band energies (6 atoms, 1,372 k-points, bands at 522 k-points, spin-polarised): 37 s on 16 vCPUs (AMD EPYC)"}, {"method": "RPBE, among collinear orders", "program": "our DFT code", "qualified_as": {"magnetic order": "undecided"}, "values": {"magnetic order": "antiferromagnetic"}, "vCPU_hours": 0.3, "longest_run": "Our DFT code, RPBE single point with band energies (6 atoms, 1,372 k-points, bands at 522 k-points, spin-polarised): 25 s on 16 vCPUs (AMD EPYC)"}], "GGAs with dispersion forces": [{"method": "BEEF-vdW, among collinear orders", "program": "VASP 6.6.1", "qualified_as": {"magnetic order": "undecided"}, "values": {"magnetic order": "antiferromagnetic"}}, {"method": "optB86b-vdW, among collinear orders", "program": "VASP 6.6.1", "qualified_as": {"magnetic order": "undecided"}, "values": {"magnetic order": "antiferromagnetic"}}, {"method": "optB88-vdW, among collinear orders", "program": "VASP 6.6.1", "qualified_as": {"magnetic order": "undecided"}, "values": {"magnetic order": "antiferromagnetic"}}, {"method": "PBE+D3, among collinear orders", "program": "our DFT code", "values": {"magnetic order": "antiferromagnetic"}, "vCPU_hours": 0.24, "longest_run": "Our DFT code, PBE+D3 relaxation (3 atoms, 14×14×14 k-mesh, spin-polarised, 3 steps): 29 s on 4 vCPUs (AMD EPYC)"}, {"method": "rev-vdW-DF2, among collinear orders", "program": "VASP 6.6.1", "qualified_as": {"magnetic order": "undecided"}, "values": {"magnetic order": "antiferromagnetic"}}, {"method": "revPBE+D3, among collinear orders", "program": "our DFT code", "values": {"magnetic order": "antiferromagnetic"}, "vCPU_hours": 0.094, "longest_run": "Our DFT code, revPBE+D3 single point with band energies (6 atoms, 256 k-points, bands at 98 k-points, spin-polarised): 19 s on 4 vCPUs (AMD EPYC)"}, {"method": "rVV10, among collinear orders", "program": "VASP 6.6.1", "qualified_as": {"magnetic order": "undecided"}, "values": {"magnetic order": "antiferromagnetic"}}, {"method": "vdW-DF-cx, among collinear orders", "program": "VASP 6.6.1", "qualified_as": {"magnetic order": "undecided"}, "values": {"magnetic order": "antiferromagnetic"}}, {"method": "vdW-DF2, among collinear orders", "program": "VASP 6.6.1", "qualified_as": {"magnetic order": "undecided"}, "values": {"magnetic order": "antiferromagnetic"}}, {"method": "vdW-DF3-opt2, among collinear orders", "program": "VASP 6.6.1", "qualified_as": {"magnetic order": "undecided"}, "values": {"magnetic order": "antiferromagnetic"}}], "meta-GGAs": [{"method": "LAK, among collinear orders", "program": "VASP 6.6.1", "values": {"magnetic order": "antiferromagnetic"}}, {"method": "r²SCAN+D3, among collinear orders", "program": "our DFT code", "values": {"magnetic order": "antiferromagnetic"}, "vCPU_hours": 0.48, "longest_run": "Our DFT code, r²SCAN+D3 single point with band energies (6 atoms, 1,372 k-points, bands at 99 k-points, spin-polarised): 30 s on 16 vCPUs (AMD EPYC)"}, {"method": "r²SCAN+D4, among collinear orders", "program": "our DFT code", "values": {"magnetic order": "antiferromagnetic"}, "vCPU_hours": 0.53, "longest_run": "Our DFT code, r²SCAN+D4 single point with band energies (6 atoms, 1,372 k-points, bands at 99 k-points, spin-polarised): 25 s on 16 vCPUs (Intel Xeon)"}, {"method": "r²SCAN+rVV10, among collinear orders", "program": "our DFT code", "values": {"magnetic order": "antiferromagnetic"}, "vCPU_hours": 0.45, "longest_run": "Our DFT code, r²SCAN+rVV10 single point with band energies (6 atoms, 1,372 k-points, bands at 99 k-points, spin-polarised): 22 s on 16 vCPUs (AMD EPYC)"}, {"method": "r²SCAN, among collinear orders", "program": "our DFT code", "values": {"magnetic order": "antiferromagnetic"}, "vCPU_hours": 0.44, "longest_run": "Our DFT code, r²SCAN single point with band energies (6 atoms, 1,372 k-points, bands at 98 k-points, spin-polarised): 29 s on 16 vCPUs (AMD EPYC)"}, {"method": "r²SCAN, among collinear orders", "program": "VASP 6.6.1", "values": {"magnetic order": "antiferromagnetic"}}], "hybrid functionals": [{"method": "B3LYP, among a few collinear orders from r²SCAN's search", "program": "our DFT code", "values": {"magnetic order": "antiferromagnetic"}, "vCPU_hours": 3.4, "longest_run": "Our DFT code, B3LYP single point with band energies (6 atoms, 108 k-points, bands at 1 k-point, spin-polarised): 2.2 min on 16 vCPUs (AMD EPYC)"}, {"method": "HSE06+D3, among a few collinear orders from r²SCAN's search", "program": "our DFT code", "qualified_as": {"magnetic order": "undecided"}, "values": {"magnetic order": "antiferromagnetic"}, "vCPU_hours": 2.2, "longest_run": "Our DFT code, HSE06+D3 relaxation (6 atoms, 64 k-points, spin-polarised, 4 steps): 1.8 min on 16 vCPUs (AMD EPYC)"}, {"method": "HSE06, among a few collinear orders from r²SCAN's search", "program": "our DFT code", "qualified_as": {"magnetic order": "undecided"}, "values": {"magnetic order": "antiferromagnetic"}, "vCPU_hours": 2.2, "longest_run": "Our DFT code, HSE06 single point with band energies (6 atoms, 49 k-points, bands at 1 k-point, spin-polarised): 2.4 min on 16 vCPUs (AMD EPYC)"}, {"method": "HSEsol, among a few collinear orders from r²SCAN's search", "program": "our DFT code", "qualified_as": {"magnetic order": "undecided"}, "values": {"magnetic order": "antiferromagnetic"}, "vCPU_hours": 3.9, "longest_run": "Our DFT code, HSEsol relaxation (6 atoms, 64 k-points, spin-polarised, 5 steps): 3.4 min on 16 vCPUs (AMD EPYC)"}, {"method": "PBE0, among a few collinear orders from r²SCAN's search", "program": "our DFT code", "values": {"magnetic order": "antiferromagnetic"}, "vCPU_hours": 2.9, "longest_run": "Our DFT code, PBE0 relaxation (6 atoms, 64 k-points, spin-polarised, 3 steps): 1.8 min on 16 vCPUs (AMD EPYC)"}, {"method": "r²SCAN0, among a few collinear orders from r²SCAN's search", "program": "our DFT code", "values": {"magnetic order": "antiferromagnetic"}, "vCPU_hours": 2.0, "longest_run": "Our DFT code, r²SCAN0 single point (6 atoms, 64 k-points, spin-polarised): 79 s on 16 vCPUs (Intel Xeon)"}, {"method": "r²SCANh, among a few collinear orders from r²SCAN's search", "program": "our DFT code", "values": {"magnetic order": "antiferromagnetic"}, "vCPU_hours": 2.1, "longest_run": "Our DFT code, r²SCANh single point (6 atoms, 64 k-points, spin-polarised): 82 s on 16 vCPUs (Intel Xeon)"}]}, "without_a_value": [{"methods": ["SCAN in VASP"], "why": "Our set-up doesn't run it."}, {"methods": ["revTPSS in VASP"], "why": "Our set-up doesn't run it."}, {"methods": ["MS2 in VASP"], "why": "Our set-up doesn't run it."}, {"methods": ["OFR2 in VASP"], "why": "Our set-up doesn't run it."}]}